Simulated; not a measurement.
{"formula": "ScPt3", "space_group": "Pm-3m", "property": "formation and cohesive energy", "units": {"formation energy": "eV per atom", "cohesive energy": "eV per atom"}, "notes": ["A measured enthalpy of formation is usually for about 298 K, and from the elements in their standard states. It includes zero-point motion and the heat that the compound and its elements take up from 0 K, which a calculated formation energy leaves out.", "The measured volume is a single paper's, mostly at room temperature, and other papers' can differ from it by 1 or 2%.", "The starting structure is a measured one from the Crystallography Open Database, with 4 atoms in the primitive cell.", "Each ground state has the lowest of a few collinear magnetic orders, which needn't be the real crystal's.", "A method without structure_from relaxed the crystal itself. Its time sums all of its runs on this crystal, with any search of magnetic orders. A method with structure_from starts from that ground state, whose runs its time leaves out, and so does one with relaxed_again_from, which then relaxes the crystal by its own method. Runs on elements and free atoms, which many crystals share, are mostly left out too. Machines differ, so like runs' times can differ severalfold. K-points are counted before symmetry."], "notes_on_several_methods": [{"methods": ["r²SCAN", "r²SCAN, corrected for spin–orbit coupling"], "note": "Its formation energy is from hcp Sc (space group P6_3/mmc, ferromagnetic in r²SCAN, unlike the real metal; the moments lower it by about 40 meV per atom) and fcc Pt (space group Fm-3m)."}], "measured": [{"quantity": "enthalpy of formation", "value": -0.98, "conditions": "give or take 0.021, taken here to be of the form with space group Pm-3m", "source": "quoted by Nepal et al., arXiv:2007.11150, 2020"}, {"quantity": "cohesive energy", "value": 6.35, "conditions": "as an enthalpy, which we made from the first enthalpy of formation above and the elements' measured enthalpies of atomisation at 298 K", "source": "for the elements, McBride et al., NASA Glenn Coefficients for Calculating Thermodynamic Properties of Individual Species, 2002; Li, A Compendium of Geochemistry, 2000, Table I-2, mostly from the NBS tables of 1982", "remark": "Vibrations, and the free atoms' spin–orbit coupling, usually put such a value below the cohesive energy that is calculated without them, most of all with light or with heavy elements."}], "calculated": {"learned potentials": [{"method": "MACE-MPA-0 (a learned potential that was trained on PBE), at its own relaxed structure and not DFT's", "program": "UPET 0.3.1; MACE 0.3.16; ASE 3.30", "values": {"formation energy": -1.056}, "minus_measured": {"formation energy": -0.076}, "vCPU_hours": 0.19, "longest_run": "The learned potentials MACE-MPA-0, PET-MAD, PET-OMat and PET-OMATPES, relaxation in each (12 atoms): 29 s on 4 vCPUs (AMD EPYC)", "time_is_shared_with": ["PET-MAD", "PET-OMATPES", "PET-OMat"]}, {"method": "PET-MAD (a learned potential that was trained on r²SCAN), at its own relaxed structure and not DFT's", "program": "UPET 0.3.1; MACE 0.3.16; ASE 3.30", "values": {"formation energy": -1.122}, "minus_measured": {"formation energy": -0.142}, "vCPU_hours": 0.19, "longest_run": "The learned potentials MACE-MPA-0, PET-MAD, PET-OMat and PET-OMATPES, relaxation in each (12 atoms): 29 s on 4 vCPUs (AMD EPYC)", "time_is_shared_with": ["PET-OMATPES", "PET-OMat", "MACE-MPA-0"]}, {"method": "PET-OMat (a learned potential that was trained on PBE), at its own relaxed structure and not DFT's", "program": "UPET 0.3.1; MACE 0.3.16; ASE 3.30", "values": {"formation energy": -1.054}, "minus_measured": {"formation energy": -0.074}, "vCPU_hours": 0.19, "longest_run": "The learned potentials MACE-MPA-0, PET-MAD, PET-OMat and PET-OMATPES, relaxation in each (12 atoms): 29 s on 4 vCPUs (AMD EPYC)", "time_is_shared_with": ["PET-MAD", "PET-OMATPES", "MACE-MPA-0"]}, {"method": "PET-OMATPES (a learned potential that was trained on r²SCAN), at its own relaxed structure and not DFT's", "program": "UPET 0.3.1; MACE 0.3.16; ASE 3.30", "values": {"formation energy": -1.118}, "minus_measured": {"formation energy": -0.138}, "vCPU_hours": 0.19, "longest_run": "The learned potentials MACE-MPA-0, PET-MAD, PET-OMat and PET-OMATPES, relaxation in each (12 atoms): 29 s on 4 vCPUs (AMD EPYC)", "time_is_shared_with": ["PET-MAD", "PET-OMat", "MACE-MPA-0"]}], "the local density approximation": [{"method": "LDA", "program": "our DFT code", "notes": ["Its PAW files were made for PBE, and in tests two programs' LDA formation energies typically differed by 0.01 eV per atom, and by 0.02 in oxides."], "values": {"formation energy": -1.102}, "minus_measured": {"formation energy": -0.122}, "volume_above_measured_percent": -2.4, "magnetic_order": "none", "vCPU_hours": 0.054, "longest_run": "Our DFT code, LDA single point (4 atoms, 128 k-points, spin-polarised): 11 s on 4 vCPUs (Intel Xeon)"}], "GGAs": [{"method": "AM05", "program": "VASP 6.6.1", "values": {"formation energy": -1.048}, "minus_measured": {"formation energy": -0.068}, "volume_above_measured_percent": -0.7, "magnetic_order": "none"}, {"method": "BLYP", "program": "our DFT code", "values": {"formation energy": -1.088}, "minus_measured": {"formation energy": -0.108}, "volume_above_measured_percent": 9.8, "magnetic_order": "none", "vCPU_hours": 0.12, "longest_run": "Our DFT code, BLYP relaxation (4 atoms, 686 k-points, 5 steps): 14 s on 4 vCPUs (Intel Xeon)"}, {"method": "PBE", "program": "VASP 6.6.1", "values": {"formation energy": -1.046}, "minus_measured": {"formation energy": -0.066}, "volume_above_measured_percent": 4.0, "magnetic_order": "none"}, {"method": "PBE", "program": "our DFT code", "values": {"formation energy": -1.045}, "minus_measured": {"formation energy": -0.065}, "volume_above_measured_percent": 3.9, "magnetic_order": "none", "vCPU_hours": 0.07, "longest_run": "Our DFT code, PBE relaxation (4 atoms, 3,456 k-points, 4 steps): 27 s on 4 vCPUs (Intel Xeon)"}, {"method": "PBEsol", "program": "our DFT code", "values": {"formation energy": -1.066}, "minus_measured": {"formation energy": -0.086}, "volume_above_measured_percent": -0.2, "magnetic_order": "none", "vCPU_hours": 0.07, "longest_run": "Our DFT code, PBEsol relaxation (4 atoms, 3,456 k-points, 5 steps): 27 s on 4 vCPUs (Intel Xeon)"}, {"method": "PBEsol", "program": "VASP 6.6.1", "values": {"formation energy": -1.068}, "minus_measured": {"formation energy": -0.088}, "volume_above_measured_percent": -0.2, "magnetic_order": "none"}, {"method": "revPBE", "program": "our DFT code", "notes": ["Its formation energy is from hcp Sc (space group P6_3/mmc, ferromagnetic in revPBE, unlike the real metal) and fcc Pt (space group Fm-3m)."], "values": {"formation energy": -1.029}, "minus_measured": {"formation energy": -0.049}, "volume_above_measured_percent": 5.5, "magnetic_order": "none", "vCPU_hours": 0.059, "longest_run": "Our DFT code, revPBE single point (4 atoms, 128 k-points, spin-polarised): 12 s on 4 vCPUs (Intel Xeon)"}, {"method": "RPBE", "program": "our DFT code", "notes": ["Its formation energy is from hcp Sc (space group P6_3/mmc, ferromagnetic in RPBE, unlike the real metal) and fcc Pt (space group Fm-3m)."], "values": {"formation energy": -1.022}, "minus_measured": {"formation energy": -0.042}, "volume_above_measured_percent": 6.1, "magnetic_order": "none", "vCPU_hours": 0.052, "longest_run": "Our DFT code, RPBE relaxation (4 atoms, 686 k-points, 5 steps): 13 s on 4 vCPUs (Intel Xeon)"}], "GGAs with dispersion forces": [{"method": "BEEF-vdW", "program": "VASP 6.6.1", "values": {"formation energy": -1.028}, "minus_measured": {"formation energy": -0.048}, "volume_above_measured_percent": 5.7, "magnetic_order": "none", "notes_on_the_results": {"notes": ["Its formation energy is from hcp Sc (space group P6_3/mmc, ferromagnetic in BEEF-vdW, unlike the real metal) and fcc Pt (space group Fm-3m, ferromagnetic in BEEF-vdW, unlike the real metal)."]}}, {"method": "optB86b-vdW", "program": "VASP 6.6.1", "values": {"formation energy": -1.078}, "minus_measured": {"formation energy": -0.098}, "volume_above_measured_percent": 1.9, "magnetic_order": "none"}, {"method": "optB88-vdW", "program": "VASP 6.6.1", "values": {"formation energy": -1.095}, "minus_measured": {"formation energy": -0.115}, "volume_above_measured_percent": 4.1, "magnetic_order": "none"}, {"method": "PBE+D3", "program": "our DFT code", "values": {"formation energy": -1.08}, "minus_measured": {"formation energy": -0.1}, "volume_above_measured_percent": 0.3, "magnetic_order": "none", "vCPU_hours": 0.04, "longest_run": "Our DFT code, PBE+D3 relaxation (4 atoms, 3,456 k-points, 5 steps): 11 s on 4 vCPUs (AMD EPYC)"}, {"method": "rev-vdW-DF2", "program": "VASP 6.6.1", "values": {"formation energy": -1.076}, "minus_measured": {"formation energy": -0.096}, "volume_above_measured_percent": 2.1, "magnetic_order": "none"}, {"method": "revPBE+D3", "program": "our DFT code", "values": {"formation energy": -1.094}, "minus_measured": {"formation energy": -0.114}, "volume_above_measured_percent": -1.5, "magnetic_order": "none", "vCPU_hours": 0.068, "longest_run": "Our DFT code, revPBE+D3 relaxation (4 atoms, 3,456 k-points, 5 steps): 27 s on 4 vCPUs (Intel Xeon)"}, {"method": "rVV10", "program": "VASP 6.6.1", "values": {"formation energy": -1.038}, "minus_measured": {"formation energy": -0.058}, "volume_above_measured_percent": 7.1, "magnetic_order": "none"}, {"method": "vdW-DF-cx", "program": "VASP 6.6.1", "values": {"formation energy": -1.077}, "minus_measured": {"formation energy": -0.097}, "volume_above_measured_percent": 0.4, "magnetic_order": "none"}, {"method": "vdW-DF2", "program": "VASP 6.6.1", "values": {"formation energy": -1.061}, "minus_measured": {"formation energy": -0.081}, "volume_above_measured_percent": 14.0, "magnetic_order": "none"}, {"method": "vdW-DF3-opt2", "program": "VASP 6.6.1", "values": {"formation energy": -1.079}, "minus_measured": {"formation energy": -0.099}, "volume_above_measured_percent": 1.8, "magnetic_order": "none"}, {"method": "BEEF-vdW, with its ensemble's spread", "program": "VASP 6.6.1", "relaxed_again_from": "r²SCAN", "uncertainty_of_the_calculation": {"formation energy": 0.08}, "values": {"formation energy": -1.028}, "minus_measured": {"formation energy": -0.048}}], "meta-GGAs": [{"method": "LAK", "program": "VASP 6.6.1", "notes": ["Its formation energy is from hcp Sc (space group P6_3/mmc, ferromagnetic in LAK, unlike the real metal) and fcc Pt (space group Fm-3m, ferromagnetic in LAK, unlike the real metal)."], "values": {"formation energy": -1.055}, "minus_measured": {"formation energy": -0.075}, "volume_above_measured_percent": 5.9, "magnetic_order": "ferromagnetic, undecided"}, {"method": "MS2", "program": "VASP 6.6.1", "notes": ["Its formation energy is from hcp Sc (space group P6_3/mmc, ferromagnetic in MS2, unlike the real metal) and fcc Pt (space group Fm-3m)."], "values": {"formation energy": -1.064}, "minus_measured": {"formation energy": -0.084}, "volume_above_measured_percent": -0.2, "magnetic_order": "none"}, {"method": "revTPSS", "program": "VASP 6.6.1", "notes": ["In our tests this functional took one or more elements, which it isn't run on, to energies that seem too low by over 0.1 eV per atom. A compound could do the same."], "values": {"formation energy": -1.039}, "minus_measured": {"formation energy": -0.059}, "volume_above_measured_percent": 0.1, "magnetic_order": "none"}, {"method": "r²SCAN", "program": "our DFT code", "values": {"formation energy": -1.119, "cohesive energy": 6.39}, "minus_measured": {"formation energy": -0.139, "cohesive energy": 0.04}, "volume_above_measured_percent": 1.8, "magnetic_order": "none", "vCPU_hours": 0.093, "longest_run": "Our DFT code, r²SCAN relaxation (4 atoms, 3,456 k-points, 5 steps): 29 s on 4 vCPUs (Intel Xeon)"}, {"method": "r²SCAN", "program": "VASP 6.6.1", "values": {"formation energy": -1.121, "cohesive energy": 6.37}, "minus_measured": {"formation energy": -0.141, "cohesive energy": 0.02}, "volume_above_measured_percent": 1.8, "magnetic_order": "none"}, {"method": "r²SCAN", "program": "ABINIT 10.8.3", "values": {"formation energy": -1.123}, "minus_measured": {"formation energy": -0.143}, "volume_above_measured_percent": 2.4, "magnetic_order": "none"}, {"method": "r²SCAN+D3", "program": "our DFT code", "notes": ["Its formation energy is from hcp Sc (space group P6_3/mmc, ferromagnetic in r²SCAN+D3, unlike the real metal; the moments lower it by about 40 meV per atom) and fcc Pt (space group Fm-3m)."], "values": {"formation energy": -1.137}, "minus_measured": {"formation energy": -0.157}, "volume_above_measured_percent": 0.2, "magnetic_order": "none", "vCPU_hours": 0.04, "longest_run": "Our DFT code, r²SCAN+D3 relaxation (4 atoms, 3,456 k-points, 4 steps): 8 s on 4 vCPUs (AMD EPYC)"}, {"method": "r²SCAN+D4", "program": "our DFT code", "notes": ["Its formation energy is from hcp Sc (space group P6_3/mmc, ferromagnetic in r²SCAN+D4, unlike the real metal; the moments lower it by about 40 meV per atom) and fcc Pt (space group Fm-3m)."], "values": {"formation energy": -1.129}, "minus_measured": {"formation energy": -0.149}, "volume_above_measured_percent": 0.9, "magnetic_order": "none", "vCPU_hours": 0.05, "longest_run": "Our DFT code, r²SCAN+D4 single point (4 atoms, 500 k-points, spin-polarised, light settings): 12 s on 4 vCPUs (Intel Xeon)"}, {"method": "r²SCAN+rVV10", "program": "our DFT code", "notes": ["Its formation energy is from hcp Sc (space group P6_3/mmc, ferromagnetic in r²SCAN+rVV10, unlike the real metal; the moments lower it by about 40 meV per atom) and fcc Pt (space group Fm-3m)."], "values": {"formation energy": -1.116, "cohesive energy": 6.76}, "minus_measured": {"formation energy": -0.136, "cohesive energy": 0.41}, "volume_above_measured_percent": 0.7, "magnetic_order": "none", "vCPU_hours": 0.069, "longest_run": "Our DFT code, r²SCAN+rVV10 relaxation (4 atoms, 3,456 k-points, 5 steps): 7 s on 16 vCPUs (Intel Xeon)"}, {"method": "SCAN", "program": "VASP 6.6.1", "notes": ["Its formation energy is from hcp Sc (space group P6_3/mmc, ferromagnetic in SCAN, unlike the real metal) and fcc Pt (space group Fm-3m, ferromagnetic in SCAN, unlike the real metal)."], "values": {"formation energy": -1.232}, "minus_measured": {"formation energy": -0.252}, "volume_above_measured_percent": -0.9, "magnetic_order": "none"}, {"method": "r²SCAN+rVV10, corrected for spin–orbit coupling", "program": "our DFT code", "structure_from": "r²SCAN+rVV10", "spin_orbit_shift_from": {"formation energy": "r²SCAN+rVV10+SOC in our DFT code", "cohesive energy": "r²SCAN+rVV10+SOC in our DFT code"}, "notes": ["Its formation energy is from hcp Sc (space group P6_3/mmc, ferromagnetic in r²SCAN+rVV10, unlike the real metal; the moments lower it by about 40 meV per atom) and fcc Pt (space group Fm-3m)."], "values": {"formation energy": -1.085, "cohesive energy": 6.32}, "minus_measured": {"formation energy": -0.105, "cohesive energy": -0.03}, "vCPU_hours": 0.031, "longest_run": "Our DFT code, r²SCAN+rVV10+SOC single point with density of states (4 atoms, 2,000 k-points): 7 s on 16 vCPUs (Intel Xeon)"}, {"method": "r²SCAN, corrected for spin–orbit coupling", "program": "our DFT code", "structure_from": "r²SCAN", "spin_orbit_shift_from": {"formation energy": "r²SCAN+SOC in our DFT code", "cohesive energy": "r²SCAN+SOC in our DFT code"}, "values": {"formation energy": -1.087, "cohesive energy": 5.95}, "minus_measured": {"formation energy": -0.107, "cohesive energy": -0.4}, "vCPU_hours": 0.022, "longest_run": "Our DFT code, r²SCAN+SOC single point with density of states (4 atoms, 2,000 k-points): 5 s on 16 vCPUs (AMD EPYC)"}], "hybrid functionals": [{"method": "B3LYP", "program": "our DFT code", "values": {"formation energy": -1.21}, "minus_measured": {"formation energy": -0.23}, "volume_above_measured_percent": 6.2, "magnetic_order": "ferromagnetic, too faint to trust", "vCPU_hours": 3.4, "longest_run": "Our DFT code, B3LYP relaxation (4 atoms, 500 k-points, spin-polarised, 5 steps): 5.1 min on 16 vCPUs (Intel Xeon)", "notes_on_the_results": {"notes": ["Its formation energy is from hcp Sc (space group P6_3/mmc, ferromagnetic in the lowest state that our search found in B3LYP, unlike the real metal) and fcc Pt (space group Fm-3m, ferromagnetic in the lowest state that our search found in B3LYP, unlike the real metal)."]}}, {"method": "HSE06", "program": "our DFT code", "notes": ["Its formation energy is from hcp Sc (space group P6_3/mmc, ferromagnetic in the lowest state that our search found in HSE06, unlike the real metal; the moments lower it by about 60 meV per atom) and fcc Pt (space group Fm-3m, ferromagnetic in the lowest state that our search found in HSE06, unlike the real metal; the moments lower it by about 40 meV per atom)."], "values": {"formation energy": -1.171}, "minus_measured": {"formation energy": -0.191}, "volume_above_measured_percent": 1.2, "magnetic_order": "ferromagnetic, too faint to trust", "vCPU_hours": 2.8, "longest_run": "Our DFT code, HSE06 relaxation (4 atoms, 500 k-points, spin-polarised, 4 steps): 6.2 min on 16 vCPUs (Intel Xeon)"}, {"method": "HSE06", "program": "VASP 6.6.1", "notes": ["Its formation energy is from hcp Sc (space group P6_3/mmc, ferromagnetic in the lowest state that our search found in HSE06, unlike the real metal; the moments lower it by about 60 meV per atom) and fcc Pt (space group Fm-3m, ferromagnetic in the lowest state that our search found in HSE06, unlike the real metal; the moments lower it by about 40 meV per atom)."], "values": {"formation energy": -1.192}, "minus_measured": {"formation energy": -0.212}, "volume_above_measured_percent": 1.1, "magnetic_order": "none"}, {"method": "HSE06+D3", "program": "our DFT code", "values": {"formation energy": -1.234}, "minus_measured": {"formation energy": -0.254}, "volume_above_measured_percent": -3.2, "magnetic_order": "ferromagnetic, too faint to trust", "vCPU_hours": 2.0, "longest_run": "Our DFT code, HSE06+D3 relaxation (4 atoms, 500 k-points, spin-polarised, 5 steps): 3.5 min on 16 vCPUs (AMD EPYC)", "notes_on_the_results": {"notes": ["Its formation energy is from hcp Sc (space group P6_3/mmc, ferromagnetic in the lowest state that our search found in HSE06+D3, unlike the real metal; the moments lower it by about 60 meV per atom) and fcc Pt (space group Fm-3m, ferromagnetic in the lowest state that our search found in HSE06+D3, unlike the real metal; the moments lower it by about 40 meV per atom)."]}}, {"method": "HSEsol", "program": "our DFT code", "values": {"formation energy": -1.199}, "minus_measured": {"formation energy": -0.219}, "volume_above_measured_percent": -1.3, "magnetic_order": "ferromagnetic, too faint to trust", "vCPU_hours": 2.4, "longest_run": "Our DFT code, HSEsol relaxation (4 atoms, 500 k-points, spin-polarised, 5 steps): 3.8 min on 16 vCPUs (Intel Xeon)", "notes_on_the_results": {"notes": ["Its formation energy is from hcp Sc (space group P6_3/mmc, ferromagnetic in the lowest state that our search found in HSEsol, unlike the real metal) and fcc Pt (space group Fm-3m, ferromagnetic in the lowest state that our search found in HSEsol, unlike the real metal)."]}}, {"method": "PBE0", "program": "our DFT code", "values": {"formation energy": -1.183}, "minus_measured": {"formation energy": -0.203}, "volume_above_measured_percent": 1.3, "magnetic_order": "ferromagnetic, too faint to trust", "vCPU_hours": 2.4, "longest_run": "Our DFT code, PBE0 relaxation (4 atoms, 500 k-points, spin-polarised, 4 steps): 3.3 min on 16 vCPUs (AMD EPYC)", "notes_on_the_results": {"notes": ["Its formation energy is from hcp Sc (space group P6_3/mmc, ferromagnetic in the lowest state that our search found in PBE0, unlike the real metal) and fcc Pt (space group Fm-3m, ferromagnetic in the lowest state that our search found in PBE0, unlike the real metal)."]}}, {"method": "r²SCANh", "program": "our DFT code", "values": {"formation energy": -1.172}, "minus_measured": {"formation energy": -0.192}, "volume_above_measured_percent": 1.1, "magnetic_order": "ferromagnetic, too faint to trust", "vCPU_hours": 1.5, "longest_run": "Our DFT code, r²SCANh relaxation (4 atoms, 500 k-points, spin-polarised, 4 steps): 2.2 min on 16 vCPUs (AMD EPYC)", "notes_on_the_results": {"notes": ["Its formation energy is from hcp Sc (space group P6_3/mmc, ferromagnetic in the lowest state that our search found in r²SCANh, unlike the real metal; the moments lower it by about 75 meV per atom) and fcc Pt (space group Fm-3m, ferromagnetic in the lowest state that our search found in r²SCANh, unlike the real metal)."]}}, {"method": "HSE06, corrected for spin–orbit coupling", "program": "our DFT code", "structure_from": "HSE06", "spin_orbit_shift_from": {"formation energy": "r²SCAN+SOC in our DFT code"}, "notes": ["Its formation energy is from hcp Sc (space group P6_3/mmc, ferromagnetic in the lowest state that our search found in HSE06, unlike the real metal; the moments lower it by about 60 meV per atom) and fcc Pt (space group Fm-3m, ferromagnetic in the lowest state that our search found in HSE06, unlike the real metal; the moments lower it by about 40 meV per atom)."], "values": {"formation energy": -1.14}, "minus_measured": {"formation energy": -0.16}, "vCPU_hours": 0.067, "longest_run": "Our DFT code, r²SCAN+SOC single point with density of states (4 atoms, 2,000 k-points): 15 s on 16 vCPUs (AMD EPYC)"}], "the RPA": [{"method": "RPA", "program": "VASP 6.6.1", "structure_from": "r²SCAN", "uncertainty_of_the_calculation": {"formation energy": 0.03, "cohesive energy": 0.21}, "notes": ["The RPA's orbitals, r²SCAN's and not PBEsol's, were chosen here partly because they matched measured energies and volumes slightly better, in tests that may have included this crystal."], "values": {"formation energy": -1.09, "cohesive energy": 6.26}, "minus_measured": {"formation energy": -0.11, "cohesive energy": -0.09}}]}, "without_a_value": [{"methods": ["r²SCAN-L in VASP"], "why": "Our set-up doesn't run it."}, {"methods": ["OFR2 in VASP"], "why": "Our set-up doesn't run it."}, {"methods": ["AFQMC on cohesion, on r²SCAN in our DFT code"], "why": "Our set-up doesn't run it: As it's set up here, AFQMC walks closed shells at one k-point, so it takes only an insulator without moments, and this crystal isn't one."}, {"methods": ["diffusion Monte Carlo on cohesion, on r²SCAN in our DFT code"], "why": "Our set-up doesn't run it: As it's set up here, diffusion Monte Carlo takes only an insulator without moments, and this crystal isn't one."}]}